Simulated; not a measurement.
{"formula": "RhPb", "space_group": "P6/mmm", "property": "formation and cohesive energy", "units": {"formation energy": "eV per atom", "cohesive energy": "eV per atom"}, "notes": ["A measured enthalpy of formation is usually for about 298 K, and from the elements in their standard states. It includes zero-point motion and the heat that the compound and its elements take up from 0 K, which a calculated formation energy leaves out.", "The measured volume is a single paper's, mostly at room temperature, and other papers' can differ from it by 1 or 2%.", "The starting structure is a measured one from the Crystallography Open Database, with 6 atoms in the primitive cell.", "A method without structure_from relaxed the crystal itself. Its time sums all of its runs on this crystal, with any search of magnetic orders. A method with structure_from starts from that ground state, whose runs its time leaves out, and so does one with relaxed_again_from, which then relaxes the crystal by its own method. Runs on elements and free atoms, which many crystals share, are mostly left out too. Machines differ, so like runs' times can differ severalfold. K-points are counted before symmetry."], "measured": [{"quantity": "enthalpy of formation", "value": -0.171, "conditions": "give or take 0.034, by direct synthesis calorimetry, taken here to be of the form with space group P6/mmm", "source": "Meschel et al., Journal of Alloys and Compounds, 2015"}, {"quantity": "cohesive energy", "value": 4.07, "conditions": "as an enthalpy, which we made from the first enthalpy of formation above and the elements' measured enthalpies of atomisation at 298 K", "source": "for the elements, Li, A Compendium of Geochemistry, 2000, Table I-2, mostly from the NBS tables of 1982; Cox et al., CODATA Key Values for Thermodynamics, 1989", "remark": "Vibrations, and the free atoms' spin–orbit coupling, usually put such a value below the cohesive energy that is calculated without them, most of all with light or with heavy elements."}], "calculated": {"learned potentials": [{"method": "MACE-MPA-0 (a learned potential that was trained on PBE), at its own relaxed structure and not DFT's", "program": "UPET 0.3.1; MACE 0.3.16; ASE 3.30", "values": {"formation energy": -0.062}, "minus_measured": {"formation energy": 0.109}, "vCPU_hours": 0.43, "longest_run": "The learned potentials MACE-MPA-0, PET-MAD, PET-OMat and PET-OMATPES, relaxation in each (28 atoms): 56 s on 4 vCPUs (AMD EPYC)", "time_is_shared_with": ["PET-MAD", "PET-OMATPES", "PET-OMat"]}, {"method": "PET-MAD (a learned potential that was trained on r²SCAN), at its own relaxed structure and not DFT's", "program": "UPET 0.3.1; MACE 0.3.16; ASE 3.30", "values": {"formation energy": -0.149}, "minus_measured": {"formation energy": 0.022}, "vCPU_hours": 0.43, "longest_run": "The learned potentials MACE-MPA-0, PET-MAD, PET-OMat and PET-OMATPES, relaxation in each (28 atoms): 56 s on 4 vCPUs (AMD EPYC)", "time_is_shared_with": ["PET-OMATPES", "PET-OMat", "MACE-MPA-0"]}, {"method": "PET-OMat (a learned potential that was trained on PBE), at its own relaxed structure and not DFT's", "program": "UPET 0.3.1; MACE 0.3.16; ASE 3.30", "values": {"formation energy": -0.068}, "minus_measured": {"formation energy": 0.103}, "vCPU_hours": 0.43, "longest_run": "The learned potentials MACE-MPA-0, PET-MAD, PET-OMat and PET-OMATPES, relaxation in each (28 atoms): 56 s on 4 vCPUs (AMD EPYC)", "time_is_shared_with": ["PET-MAD", "PET-OMATPES", "MACE-MPA-0"]}, {"method": "PET-OMATPES (a learned potential that was trained on r²SCAN), at its own relaxed structure and not DFT's", "program": "UPET 0.3.1; MACE 0.3.16; ASE 3.30", "values": {"formation energy": -0.14}, "minus_measured": {"formation energy": 0.031}, "vCPU_hours": 0.43, "longest_run": "The learned potentials MACE-MPA-0, PET-MAD, PET-OMat and PET-OMATPES, relaxation in each (28 atoms): 56 s on 4 vCPUs (AMD EPYC)", "time_is_shared_with": ["PET-MAD", "PET-OMat", "MACE-MPA-0"]}], "the local density approximation": [{"method": "LDA", "program": "our DFT code", "notes": ["Its PAW files were made for PBE, and in tests two programs' LDA formation energies typically differed by 0.01 eV per atom, and by 0.02 in oxides."], "values": {"formation energy": -0.079}, "minus_measured": {"formation energy": 0.092}, "volume_above_measured_percent": -2.7, "vCPU_hours": 0.067, "longest_run": "Our DFT code, LDA relaxation (6 atoms, 441 k-points, 4 steps): 12 s on 4 vCPUs (AMD EPYC)"}], "GGAs": [{"method": "AM05", "program": "VASP 6.6.1", "values": {"formation energy": -0.054}, "minus_measured": {"formation energy": 0.117}, "volume_above_measured_percent": -0.3}, {"method": "BLYP", "program": "our DFT code", "values": {"formation energy": -0.07}, "minus_measured": {"formation energy": 0.101}, "volume_above_measured_percent": 11.9, "vCPU_hours": 0.066, "longest_run": "Our DFT code, BLYP relaxation (6 atoms, 441 k-points, 5 steps): 15 s on 4 vCPUs (AMD EPYC)"}, {"method": "PBE", "program": "VASP 6.6.1", "values": {"formation energy": -0.058}, "minus_measured": {"formation energy": 0.113}, "volume_above_measured_percent": 4.9}, {"method": "PBE", "program": "our DFT code", "values": {"formation energy": -0.065}, "minus_measured": {"formation energy": 0.106}, "volume_above_measured_percent": 4.7, "vCPU_hours": 0.057, "longest_run": "Our DFT code, PBE single point with band energies (6 atoms, 441 k-points, bands at 166 k-points): 10 s on 4 vCPUs (AMD EPYC)"}, {"method": "PBEsol", "program": "our DFT code", "values": {"formation energy": -0.072}, "minus_measured": {"formation energy": 0.099}, "volume_above_measured_percent": -0.2, "vCPU_hours": 0.069, "longest_run": "Our DFT code, PBEsol relaxation (6 atoms, 441 k-points, 5 steps): 12 s on 4 vCPUs (AMD EPYC)"}, {"method": "PBEsol", "program": "VASP 6.6.1", "values": {"formation energy": -0.063}, "minus_measured": {"formation energy": 0.108}, "volume_above_measured_percent": -0.1}, {"method": "revPBE", "program": "our DFT code", "values": {"formation energy": -0.063}, "minus_measured": {"formation energy": 0.108}, "volume_above_measured_percent": 6.6, "vCPU_hours": 0.07, "longest_run": "Our DFT code, revPBE relaxation (6 atoms, 441 k-points, 5 steps): 15 s on 4 vCPUs (AMD EPYC)"}, {"method": "RPBE", "program": "our DFT code", "values": {"formation energy": -0.064}, "minus_measured": {"formation energy": 0.107}, "volume_above_measured_percent": 7.4, "vCPU_hours": 0.067, "longest_run": "Our DFT code, RPBE relaxation (6 atoms, 441 k-points, 5 steps): 14 s on 4 vCPUs (AMD EPYC)"}], "GGAs with dispersion forces": [{"method": "BEEF-vdW", "program": "VASP 6.6.1", "values": {"formation energy": -0.045}, "minus_measured": {"formation energy": 0.126}, "volume_above_measured_percent": 7.6}, {"method": "optB86b-vdW", "program": "VASP 6.6.1", "values": {"formation energy": -0.033}, "minus_measured": {"formation energy": 0.138}, "volume_above_measured_percent": 2.3}, {"method": "optB88-vdW", "program": "VASP 6.6.1", "values": {"formation energy": -0.039}, "minus_measured": {"formation energy": 0.132}, "volume_above_measured_percent": 4.8}, {"method": "PBE+D3", "program": "our DFT code", "values": {"formation energy": -0.043}, "minus_measured": {"formation energy": 0.128}, "volume_above_measured_percent": 1.2, "vCPU_hours": 0.083, "longest_run": "Our DFT code, PBE+D3 single point with band energies (6 atoms, 441 k-points, bands at 166 k-points): 14 s on 4 vCPUs (Intel Xeon)"}, {"method": "rev-vdW-DF2", "program": "VASP 6.6.1", "values": {"formation energy": -0.03}, "minus_measured": {"formation energy": 0.141}, "volume_above_measured_percent": 2.7}, {"method": "revPBE+D3", "program": "our DFT code", "values": {"formation energy": -0.01}, "minus_measured": {"formation energy": 0.161}, "volume_above_measured_percent": 0.0, "vCPU_hours": 0.071, "longest_run": "Our DFT code, revPBE+D3 single point with band energies (6 atoms, 441 k-points, bands at 166 k-points): 11 s on 4 vCPUs (AMD EPYC)"}, {"method": "rVV10", "program": "VASP 6.6.1", "values": {"formation energy": -0.018}, "minus_measured": {"formation energy": 0.153}, "volume_above_measured_percent": 8.0}, {"method": "vdW-DF-cx", "program": "VASP 6.6.1", "values": {"formation energy": -0.033}, "minus_measured": {"formation energy": 0.138}, "volume_above_measured_percent": 0.6}, {"method": "vdW-DF2", "program": "VASP 6.6.1", "values": {"formation energy": -0.017}, "minus_measured": {"formation energy": 0.154}, "volume_above_measured_percent": 16.9}, {"method": "vdW-DF3-opt2", "program": "VASP 6.6.1", "values": {"formation energy": -0.03}, "minus_measured": {"formation energy": 0.141}, "volume_above_measured_percent": 2.4}, {"method": "BEEF-vdW, with its ensemble's spread", "program": "VASP 6.6.1", "relaxed_again_from": "r²SCAN", "uncertainty_of_the_calculation": {"formation energy": 0.08}, "values": {"formation energy": -0.045}, "minus_measured": {"formation energy": 0.126}}], "meta-GGAs": [{"method": "LAK", "program": "VASP 6.6.1", "values": {"formation energy": -0.066}, "minus_measured": {"formation energy": 0.105}, "volume_above_measured_percent": 10.0}, {"method": "MS2", "program": "VASP 6.6.1", "values": {"formation energy": -0.105}, "minus_measured": {"formation energy": 0.066}, "volume_above_measured_percent": -0.4}, {"method": "OFR2", "program": "VASP 6.6.1", "notes": ["In our tests this functional took one or more elements, which it isn't run on, to energies that seem too low by over 0.1 eV per atom. A compound could do the same."], "values": {"formation energy": -0.103}, "minus_measured": {"formation energy": 0.068}, "volume_above_measured_percent": 0.2}, {"method": "revTPSS", "program": "VASP 6.6.1", "notes": ["In our tests this functional took one or more elements, which it isn't run on, to energies that seem too low by over 0.1 eV per atom. A compound could do the same."], "values": {"formation energy": -0.037}, "minus_measured": {"formation energy": 0.134}, "volume_above_measured_percent": 0.1}, {"method": "r²SCAN", "program": "our DFT code", "values": {"formation energy": -0.147, "cohesive energy": 4.28}, "minus_measured": {"formation energy": 0.024, "cohesive energy": 0.21}, "volume_above_measured_percent": 1.7, "vCPU_hours": 0.11, "longest_run": "Our DFT code, r²SCAN relaxation (6 atoms, 441 k-points, 5 steps): 15 s on 4 vCPUs (AMD EPYC)"}, {"method": "r²SCAN", "program": "VASP 6.6.1", "values": {"formation energy": -0.137, "cohesive energy": 4.25}, "minus_measured": {"formation energy": 0.034, "cohesive energy": 0.18}, "volume_above_measured_percent": 1.9}, {"method": "r²SCAN", "program": "ABINIT 10.8.3", "values": {"formation energy": -0.13}, "minus_measured": {"formation energy": 0.041}, "volume_above_measured_percent": 2.3}, {"method": "r²SCAN+D3", "program": "our DFT code", "values": {"formation energy": -0.138}, "minus_measured": {"formation energy": 0.033}, "volume_above_measured_percent": 0.1, "vCPU_hours": 0.11, "longest_run": "Our DFT code, r²SCAN+D3 single point with band energies (6 atoms, 441 k-points, bands at 166 k-points): 17 s on 4 vCPUs (Intel Xeon)"}, {"method": "r²SCAN+D4", "program": "our DFT code", "values": {"formation energy": -0.132}, "minus_measured": {"formation energy": 0.039}, "volume_above_measured_percent": 0.6, "vCPU_hours": 0.099, "longest_run": "Our DFT code, r²SCAN+D4 single point with band energies (6 atoms, 441 k-points, bands at 166 k-points): 16 s on 4 vCPUs (Intel Xeon)"}, {"method": "r²SCAN+rVV10", "program": "our DFT code", "values": {"formation energy": -0.137, "cohesive energy": 4.6}, "minus_measured": {"formation energy": 0.034, "cohesive energy": 0.53}, "volume_above_measured_percent": 0.3, "vCPU_hours": 0.13, "longest_run": "Our DFT code, r²SCAN+rVV10 single point with band energies (6 atoms, 441 k-points, bands at 166 k-points): 17 s on 4 vCPUs (Intel Xeon)"}, {"method": "r²SCAN-L", "program": "VASP 6.6.1", "notes": ["In our tests this functional took one or more elements, which it isn't run on, to energies that seem too low by over 0.1 eV per atom. A compound could do the same."], "values": {"formation energy": -0.104}, "minus_measured": {"formation energy": 0.067}, "volume_above_measured_percent": 4.2}, {"method": "SCAN", "program": "VASP 6.6.1", "values": {"formation energy": -0.077}, "minus_measured": {"formation energy": 0.094}, "volume_above_measured_percent": 0.5}, {"method": "r²SCAN+rVV10, corrected for spin–orbit coupling", "program": "our DFT code", "structure_from": "r²SCAN+rVV10", "spin_orbit_shift_from": {"formation energy": "r²SCAN+rVV10+SOC in our DFT code", "cohesive energy": "r²SCAN+rVV10+SOC in our DFT code"}, "values": {"formation energy": -0.108}, "minus_measured": {"formation energy": 0.063}, "vCPU_hours": 0.04, "longest_run": "Our DFT code, r²SCAN+rVV10+SOC single point with density of states (6 atoms, 175 k-points, 1,400-point k-mesh for the density of states): 9 s on 16 vCPUs (Intel Xeon)"}, {"method": "r²SCAN, corrected for spin–orbit coupling", "program": "our DFT code", "structure_from": "r²SCAN", "spin_orbit_shift_from": {"formation energy": "r²SCAN+SOC in our DFT code", "cohesive energy": "r²SCAN+SOC in our DFT code"}, "values": {"formation energy": -0.116}, "minus_measured": {"formation energy": 0.055}, "vCPU_hours": 0.16, "longest_run": "Our DFT code, r²SCAN+SOC single point with density of states (6 atoms, 175 k-points, 1,400-point k-mesh for the density of states): 36 s on 16 vCPUs (Intel Xeon)"}], "hybrid functionals": [{"method": "B3LYP", "program": "our DFT code", "values": {"formation energy": -0.28}, "minus_measured": {"formation energy": -0.109}, "volume_above_measured_percent": 6.5, "vCPU_hours": 1.8, "longest_run": "Our DFT code, B3LYP single point (6 atoms, 150 k-points, spin-polarised): 2.0 min on 16 vCPUs (Intel Xeon)"}, {"method": "HSE06", "program": "our DFT code", "values": {"formation energy": -0.292}, "minus_measured": {"formation energy": -0.121}, "volume_above_measured_percent": 0.3, "vCPU_hours": 1.4, "longest_run": "Our DFT code, HSE06 relaxation (6 atoms, 150 k-points, 4 steps): 1.8 min on 16 vCPUs (AMD EPYC)"}, {"method": "HSE06", "program": "VASP 6.6.1", "values": {"formation energy": -0.274}, "minus_measured": {"formation energy": -0.103}, "volume_above_measured_percent": 0.0, "notes_on_the_results": {"notes": ["Its formation energy is from fcc Rh (space group Fm-3m, ferromagnetic in the lowest state that our search found in HSE06, unlike the real metal) and fcc Pb (space group Fm-3m)."]}}, {"method": "HSE06+D3", "program": "our DFT code", "values": {"formation energy": -0.284}, "minus_measured": {"formation energy": -0.113}, "volume_above_measured_percent": -4.1, "vCPU_hours": 1.7, "longest_run": "Our DFT code, HSE06+D3 single point (6 atoms, 150 k-points, spin-polarised): 2.5 min on 16 vCPUs (AMD EPYC)"}, {"method": "HSEsol", "program": "our DFT code", "values": {"formation energy": -0.297}, "minus_measured": {"formation energy": -0.126}, "volume_above_measured_percent": -2.5, "vCPU_hours": 1.9, "longest_run": "Our DFT code, HSEsol single point (6 atoms, 150 k-points, spin-polarised): 3.5 min on 16 vCPUs (Intel Xeon)"}, {"method": "PBE0", "program": "our DFT code", "values": {"formation energy": -0.332}, "minus_measured": {"formation energy": -0.161}, "volume_above_measured_percent": 0.3, "vCPU_hours": 2.1, "longest_run": "Our DFT code, PBE0 relaxation (6 atoms, 150 k-points, 5 steps): 2.5 min on 16 vCPUs (AMD EPYC)"}, {"method": "r²SCAN0", "program": "our DFT code", "values": {"formation energy": -0.383}, "minus_measured": {"formation energy": -0.212}, "volume_above_measured_percent": -1.2, "vCPU_hours": 1.8, "longest_run": "Our DFT code, r²SCAN0 single point (6 atoms, 150 k-points, spin-polarised): 2.2 min on 16 vCPUs (Intel Xeon)"}, {"method": "r²SCANh", "program": "our DFT code", "values": {"formation energy": -0.24}, "minus_measured": {"formation energy": -0.069}, "volume_above_measured_percent": 0.6, "vCPU_hours": 1.7, "longest_run": "Our DFT code, r²SCANh single point (6 atoms, 150 k-points, spin-polarised): 2.5 min on 16 vCPUs (Intel Xeon)"}, {"method": "HSE06, corrected for spin–orbit coupling", "program": "our DFT code", "structure_from": "HSE06", "spin_orbit_shift_from": {"formation energy": "r²SCAN+SOC in our DFT code"}, "values": {"formation energy": -0.262}, "minus_measured": {"formation energy": -0.091}, "vCPU_hours": 0.089, "longest_run": "Our DFT code, r²SCAN+SOC single point with density of states (6 atoms, 175 k-points, 1,400-point k-mesh for the density of states): 20 s on 16 vCPUs (Intel Xeon)"}], "the RPA": [{"method": "RPA", "program": "VASP 6.6.1", "structure_from": "r²SCAN", "uncertainty_of_the_calculation": {"formation energy": 0.03, "cohesive energy": 0.14}, "notes": ["The RPA's orbitals, r²SCAN's and not PBEsol's, were chosen here partly because they matched measured energies and volumes slightly better, in tests that may have included this crystal."], "values": {"formation energy": -0.13, "cohesive energy": 4.45}, "minus_measured": {"formation energy": 0.04, "cohesive energy": 0.38}}]}, "without_a_value": [{"methods": ["AFQMC on cohesion, on r²SCAN in our DFT code"], "why": "Our set-up doesn't run it: As it's set up here, AFQMC walks closed shells at one k-point, so it takes only an insulator without moments, and this crystal isn't one."}, {"methods": ["diffusion Monte Carlo on cohesion, on r²SCAN in our DFT code"], "why": "Our set-up doesn't run it: As it's set up here, diffusion Monte Carlo takes only an insulator without moments, and this crystal isn't one."}]}